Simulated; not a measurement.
{"formula": "Ba2EuSbO6", "space_group": "Fm-3m", "property": "cell", "units": {"volume": "Å³ per atom", "a": "Å"}, "notes": ["The measured volume is a single paper's, mostly at room temperature, and other papers' can differ from it by 1 or 2%.", "A calculated cell leaves out zero-point and thermal expansion, unless its method names them.", "The starting structure is a measured one from the Crystallography Open Database, with 10 atoms in the primitive cell.", "Each ground state has the lowest of a few collinear magnetic orders, which needn't be the real crystal's.", "A method without structure_from relaxed the crystal itself. Its time sums all of its runs on this crystal, with any search of magnetic orders. A method with structure_from starts from that ground state, whose runs its time leaves out, and so does one with relaxed_again_from, which then relaxes the crystal by its own method. Runs on elements and free atoms, which many crystals share, are mostly left out too. Machines differ, so like runs' times can differ severalfold. K-points are counted before symmetry."], "notes_on_several_methods": [{"methods": ["LDA", "BLYP", "PBE", "PBEsol", "revPBE", "RPBE", "PBE+D3", "revPBE+D3"], "note": "The ground state's runs didn't search the filling of the open d or f shell, so a state of lower energy, perhaps with a gap, may have been missed."}, {"methods": ["r²SCAN", "r²SCAN+D3", "r²SCAN+D4", "r²SCAN+rVV10"], "note": "r²SCAN puts Eu's filled 4f levels too high, which narrows the gap of a compound of divalent Eu or closes it, and its volume can be 5% too small. It also binds trivalent Eu too weakly, by about 0.6 eV for each Eu atom beyond its usual error, in our test against measurement."}], "measured": [{"quantity": "volume", "value": 15.29, "conditions": "at an unlisted temperature", "source": "Zeitschrift für anorganische und allgemeine Chemie 510, 194, 1984; COD 1535913"}, {"quantity": "a", "value": 8.489, "conditions": "at an unlisted temperature", "source": "Zeitschrift für anorganische und allgemeine Chemie 510, 194, 1984; COD 1535913"}], "calculated": {"the local density approximation": [{"method": "LDA", "program": "dft", "values": {"volume": 14.8, "a": 8.396}, "minus_measured": {"volume": -0.49, "a": -0.093}, "volume_above_measured_percent": -3.2, "magnetic_order": "ferromagnetic", "vCPU_hours": 0.54, "longest_run": "LDA single point (40 atoms, 256 k-points, spin-polarised): 25 s on 16 vCPUs (AMD EPYC)"}], "GGAs": [{"method": "BLYP", "program": "dft", "values": {"volume": 16.39}, "minus_measured": {"volume": 1.1}, "volume_above_measured_percent": 7.1, "magnetic_order": "ferromagnetic", "vCPU_hours": 2.1, "longest_run": "BLYP relaxation (40 atoms, 72 k-points, spin-polarised, 10 steps): 2.5 min on 16 vCPUs (AMD EPYC)"}, {"method": "PBE", "program": "dft", "values": {"volume": 15.85, "a": 8.591}, "minus_measured": {"volume": 0.56, "a": 0.102}, "volume_above_measured_percent": 3.6, "magnetic_order": "ferromagnetic", "vCPU_hours": 2.4, "longest_run": "PBE relaxation (40 atoms, 100 k-points, spin-polarised, 4 steps): 4.1 min on 16 vCPUs (AMD EPYC)"}, {"method": "PBEsol", "program": "dft", "notes": ["PBEsol puts Eu's filled 4f levels too high, which narrows the gap of a compound of divalent Eu or closes it, and its volume can be 10% too small."], "values": {"volume": 15.23, "a": 8.477}, "minus_measured": {"volume": -0.06, "a": -0.012}, "volume_above_measured_percent": -0.4, "magnetic_order": "ferromagnetic", "vCPU_hours": 0.69, "longest_run": "PBEsol relaxation (40 atoms, 256 k-points, spin-polarised, 4 steps): 61 s on 16 vCPUs (Intel Xeon)"}, {"method": "revPBE", "program": "dft", "values": {"volume": 16.2, "a": 8.653}, "minus_measured": {"volume": 0.91, "a": 0.164}, "volume_above_measured_percent": 5.9, "magnetic_order": "ferromagnetic", "vCPU_hours": 1.6, "longest_run": "revPBE relaxation (40 atoms, 100 k-points, spin-polarised, 4 steps): 2.7 min on 16 vCPUs (AMD EPYC)"}, {"method": "RPBE", "program": "dft", "values": {"volume": 16.33, "a": 8.677}, "minus_measured": {"volume": 1.04, "a": 0.188}, "volume_above_measured_percent": 6.8, "magnetic_order": "ferromagnetic", "vCPU_hours": 1.9, "longest_run": "RPBE relaxation (40 atoms, 100 k-points, spin-polarised, 4 steps): 4.0 min on 16 vCPUs (Intel Xeon)"}], "GGAs with dispersion forces": [{"method": "PBE+D3", "program": "dft", "values": {"volume": 15.54, "a": 8.534}, "minus_measured": {"volume": 0.25, "a": 0.045}, "volume_above_measured_percent": 1.6, "magnetic_order": "ferromagnetic", "vCPU_hours": 1.4, "longest_run": "PBE+D3 relaxation (40 atoms, 100 k-points, spin-polarised, 4 steps): 2.9 min on 16 vCPUs (AMD EPYC)"}, {"method": "revPBE+D3", "program": "dft", "values": {"volume": 15.55}, "minus_measured": {"volume": 0.26}, "volume_above_measured_percent": 1.7, "magnetic_order": "antiferromagnetic, undecided", "vCPU_hours": 3.8, "longest_run": "revPBE+D3 relaxation (40 atoms, 100 k-points, spin-polarised, 4 steps): 7.2 min on 16 vCPUs (Intel Xeon)"}], "meta-GGAs": [{"method": "r²SCAN", "program": "dft", "values": {"volume": 15.43, "a": 8.514}, "minus_measured": {"volume": 0.14, "a": 0.025}, "volume_above_measured_percent": 0.9, "magnetic_order": "ferromagnetic, undecided", "vCPU_hours": 1.1, "longest_run": "r²SCAN single point (20 atoms, 64 k-points, spin-polarised, light settings): 63 s on 4 vCPUs (AMD EPYC)"}, {"method": "r²SCAN+D3", "program": "dft", "values": {"volume": 15.29, "a": 8.489}, "minus_measured": {"volume": 0.0, "a": 0.0}, "volume_above_measured_percent": 0.0, "magnetic_order": "ferromagnetic, undecided", "vCPU_hours": 1.5, "longest_run": "r²SCAN+D3 relaxation (20 atoms, 108 k-points, spin-polarised, 7 steps): 69 s on 16 vCPUs (AMD EPYC)"}, {"method": "r²SCAN+D4", "program": "dft", "values": {"volume": 15.33, "a": 8.496}, "minus_measured": {"volume": 0.04, "a": 0.007}, "volume_above_measured_percent": 0.3, "magnetic_order": "ferromagnetic, undecided", "vCPU_hours": 1.5, "longest_run": "r²SCAN+D4 relaxation (20 atoms, 108 k-points, spin-polarised, 7 steps): 2.1 min on 16 vCPUs (AMD EPYC)"}, {"method": "r²SCAN+rVV10", "program": "dft", "values": {"volume": 15.27, "a": 8.485}, "minus_measured": {"volume": -0.02, "a": -0.004}, "volume_above_measured_percent": -0.1, "magnetic_order": "ferromagnetic, undecided", "vCPU_hours": 1.3, "longest_run": "r²SCAN+rVV10 single point (20 atoms, 49 k-points, spin-polarised, light settings): 2.1 min on 4 vCPUs (AMD EPYC)"}], "hybrid functionals": [{"method": "B3LYP", "program": "dft", "values": {"volume": 15.78}, "minus_measured": {"volume": 0.49}, "volume_above_measured_percent": 3.2, "magnetic_order": "antiferromagnetic", "vCPU_hours": 5.1, "longest_run": "B3LYP single point (20 atoms, 32 k-points, spin-polarised): 5.5 min on 16 vCPUs (AMD EPYC)"}, {"method": "HSE06", "program": "dft", "values": {"volume": 15.29}, "minus_measured": {"volume": 0.0}, "volume_above_measured_percent": 0.0, "magnetic_order": "antiferromagnetic", "vCPU_hours": 5.0, "longest_run": "HSE06 single point (20 atoms, 32 k-points, spin-polarised): 5.5 min on 16 vCPUs (AMD EPYC)"}, {"method": "HSE06+D3", "program": "dft", "values": {"volume": 14.89}, "minus_measured": {"volume": -0.4}, "volume_above_measured_percent": -2.7, "magnetic_order": "ferromagnetic", "vCPU_hours": 16, "longest_run": "HSE06+D3 relaxation (20 atoms, 32 k-points, spin-polarised, 5 steps): 30 min on 16 vCPUs (AMD EPYC)"}, {"method": "HSEsol", "program": "dft", "values": {"volume": 14.94, "a": 8.423}, "minus_measured": {"volume": -0.35, "a": -0.066}, "volume_above_measured_percent": -2.3, "magnetic_order": "ferromagnetic, undecided", "vCPU_hours": 13, "longest_run": "HSEsol relaxation (20 atoms, 32 k-points, spin-polarised, 6 steps): 17 min on 16 vCPUs (AMD EPYC)"}, {"method": "PBE0", "program": "dft", "values": {"volume": 15.29}, "minus_measured": {"volume": 0.0}, "volume_above_measured_percent": 0.0, "magnetic_order": "antiferromagnetic", "vCPU_hours": 5.8, "longest_run": "PBE0 single point (20 atoms, 32 k-points, spin-polarised): 5.2 min on 16 vCPUs (AMD EPYC)"}, {"method": "r²SCAN0", "program": "dft", "values": {"volume": 15.15, "a": 8.463}, "minus_measured": {"volume": -0.14, "a": -0.026}, "volume_above_measured_percent": -0.9, "magnetic_order": "ferromagnetic, undecided", "vCPU_hours": 5.7, "longest_run": "r²SCAN0 single point (20 atoms, 32 k-points, spin-polarised): 5.7 min on 16 vCPUs (AMD EPYC)"}, {"method": "r²SCANh", "program": "dft", "values": {"volume": 15.28}, "minus_measured": {"volume": -0.01}, "volume_above_measured_percent": -0.1, "magnetic_order": "antiferromagnetic", "vCPU_hours": 5.3, "longest_run": "r²SCANh single point (20 atoms, 32 k-points, spin-polarised): 7.3 min on 16 vCPUs (AMD EPYC)"}]}, "notes_on_the_results": {"notes_on_several_methods": [{"methods": ["BLYP", "revPBE+D3", "B3LYP", "HSE06", "HSE06+D3", "PBE0", "r²SCANh"], "note": "Its relaxed structure has space group C2/m."}]}}